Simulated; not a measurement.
{"formula": "Na2SiO3", "space_group": "Cmc2_1", "property": "cell", "units": {"volume": "Å³ per atom", "a": "Å", "b": "Å", "c": "Å"}, "notes": ["The measured volume is a single paper's, mostly at room temperature, and other papers' can differ from it by 1 or 2%.", "A calculated cell leaves out zero-point and thermal expansion, unless its method names them.", "The starting structure is a measured one from the Crystallography Open Database, with 12 atoms in the primitive cell.", "A method without structure_from relaxed the crystal itself. Its time sums all of its runs on this crystal, with any search of magnetic orders. A method with structure_from starts from that ground state, whose runs its time leaves out, and so does one with relaxed_again_from, which then relaxes the crystal by its own method. Runs on elements and free atoms, which many crystals share, are mostly left out too. Machines differ, so like runs' times can differ severalfold. K-points are counted before symmetry."], "measured": [{"quantity": "volume", "value": 12.58, "conditions": "at an unlisted temperature", "source": "Grund and Pizy, Acta Crystallographica 5, 837, 1952; COD 2310858"}, {"quantity": "a", "value": 10.43, "conditions": "at an unlisted temperature", "source": "Grund and Pizy, Acta Crystallographica 5, 837, 1952; COD 2310858"}, {"quantity": "b", "value": 6.02, "conditions": "at an unlisted temperature", "source": "Grund and Pizy, Acta Crystallographica 5, 837, 1952; COD 2310858"}, {"quantity": "c", "value": 4.81, "conditions": "at an unlisted temperature", "source": "Grund and Pizy, Acta Crystallographica 5, 837, 1952; COD 2310858"}], "calculated": {"learned potentials": [{"method": "MACE-MPA-0 (a learned potential that was trained on PBE), at its own relaxed structure and not DFT's", "program": "UPET 0.3.1; MACE 0.3.16; ASE 3.30", "calculation": "a look by learned potentials", "values": {"volume": 13.36}, "minus_measured": {"volume": 0.78}, "vCPU_hours": 0.94, "longest_run": "The learned potentials MACE-MPA-0, PET-MAD, PET-OMat and PET-OMATPES, relaxation in each (120 atoms): 2.5 min on 4 vCPUs (Intel Xeon)", "time_is_shared_with": ["PET-MAD", "PET-OMATPES", "PET-OMat"]}, {"method": "PET-MAD (a learned potential that was trained on r²SCAN), at its own relaxed structure and not DFT's", "program": "UPET 0.3.1; MACE 0.3.16; ASE 3.30", "calculation": "a look by learned potentials", "values": {"volume": 12.71}, "minus_measured": {"volume": 0.13}, "vCPU_hours": 0.94, "longest_run": "The learned potentials MACE-MPA-0, PET-MAD, PET-OMat and PET-OMATPES, relaxation in each (120 atoms): 2.5 min on 4 vCPUs (Intel Xeon)", "time_is_shared_with": ["PET-OMATPES", "PET-OMat", "MACE-MPA-0"]}, {"method": "PET-OMat (a learned potential that was trained on PBE), at its own relaxed structure and not DFT's", "program": "UPET 0.3.1; MACE 0.3.16; ASE 3.30", "calculation": "a look by learned potentials", "values": {"volume": 13.3}, "minus_measured": {"volume": 0.72}, "vCPU_hours": 0.94, "longest_run": "The learned potentials MACE-MPA-0, PET-MAD, PET-OMat and PET-OMATPES, relaxation in each (120 atoms): 2.5 min on 4 vCPUs (Intel Xeon)", "time_is_shared_with": ["PET-MAD", "PET-OMATPES", "MACE-MPA-0"]}, {"method": "PET-OMATPES (a learned potential that was trained on r²SCAN), at its own relaxed structure and not DFT's", "program": "UPET 0.3.1; MACE 0.3.16; ASE 3.30", "calculation": "a look by learned potentials", "values": {"volume": 12.64}, "minus_measured": {"volume": 0.06}, "vCPU_hours": 0.94, "longest_run": "The learned potentials MACE-MPA-0, PET-MAD, PET-OMat and PET-OMATPES, relaxation in each (120 atoms): 2.5 min on 4 vCPUs (Intel Xeon)", "time_is_shared_with": ["PET-MAD", "PET-OMat", "MACE-MPA-0"]}], "the local density approximation": [{"method": "LDA", "program": "our DFT code", "values": {"volume": 12.23, "a": 10.376, "b": 5.986, "c": 4.726}, "minus_measured": {"volume": -0.35, "a": -0.054, "b": -0.034, "c": -0.084}, "volume_above_measured_percent": -2.8, "vCPU_hours": 0.07, "longest_run": "Our DFT code, LDA single point (12 atoms, 280 k-points): 25 s on 4 vCPUs (Intel Xeon)"}], "GGAs": [{"method": "AM05", "program": "VASP 6.6.1", "values": {"volume": 13.14, "a": 10.598, "b": 6.134, "c": 4.849}, "minus_measured": {"volume": 0.56, "a": 0.168, "b": 0.114, "c": 0.039}, "volume_above_measured_percent": 4.4}, {"method": "BLYP", "program": "our DFT code", "values": {"volume": 13.49, "a": 10.657, "b": 6.181, "c": 4.914}, "minus_measured": {"volume": 0.91, "a": 0.227, "b": 0.161, "c": 0.104}, "volume_above_measured_percent": 7.2, "vCPU_hours": 0.094, "longest_run": "Our DFT code, BLYP single point with band energies (12 atoms, 75 k-points, bands at 87 k-points): 29 s on 4 vCPUs (Intel Xeon)"}, {"method": "PBE", "program": "VASP 6.6.1", "values": {"volume": 13.31, "a": 10.632, "b": 6.159, "c": 4.878}, "minus_measured": {"volume": 0.73, "a": 0.202, "b": 0.139, "c": 0.068}, "volume_above_measured_percent": 5.8}, {"method": "PBE", "program": "our DFT code", "values": {"volume": 13.29, "a": 10.623, "b": 6.155, "c": 4.878}, "minus_measured": {"volume": 0.71, "a": 0.193, "b": 0.135, "c": 0.068}, "volume_above_measured_percent": 5.6, "vCPU_hours": 0.089, "longest_run": "Our DFT code, PBE single point (12 atoms, 252 k-points): 23 s on 4 vCPUs (Intel Xeon)"}, {"method": "PBEsol", "program": "our DFT code", "values": {"volume": 12.88, "a": 10.532, "b": 6.093, "c": 4.817}, "minus_measured": {"volume": 0.3, "a": 0.102, "b": 0.073, "c": 0.007}, "volume_above_measured_percent": 2.3, "vCPU_hours": 0.074, "longest_run": "Our DFT code, PBEsol single point (12 atoms, 252 k-points): 19 s on 4 vCPUs (Intel Xeon)"}, {"method": "PBEsol", "program": "VASP 6.6.1", "values": {"volume": 12.93, "a": 10.556, "b": 6.101, "c": 4.819}, "minus_measured": {"volume": 0.35, "a": 0.126, "b": 0.081, "c": 0.009}, "volume_above_measured_percent": 2.8}, {"method": "revPBE", "program": "our DFT code", "values": {"volume": 13.8, "a": 10.743, "b": 6.234, "c": 4.945}, "minus_measured": {"volume": 1.22, "a": 0.313, "b": 0.214, "c": 0.135}, "volume_above_measured_percent": 9.6, "vCPU_hours": 0.11, "longest_run": "Our DFT code, revPBE single point with band energies (12 atoms, 75 k-points, bands at 87 k-points): 29 s on 4 vCPUs (Intel Xeon)"}, {"method": "RPBE", "program": "our DFT code", "values": {"volume": 13.89, "a": 10.765, "b": 6.248, "c": 4.956}, "minus_measured": {"volume": 1.31, "a": 0.335, "b": 0.228, "c": 0.146}, "volume_above_measured_percent": 10.4, "vCPU_hours": 0.087, "longest_run": "Our DFT code, RPBE single point with band energies (12 atoms, 75 k-points, bands at 15 k-points): 16 s on 4 vCPUs (Intel Xeon)"}], "GGAs with dispersion forces": [{"method": "BEEF-vdW", "program": "VASP 6.6.1", "values": {"volume": 13.31, "a": 10.628, "b": 6.155, "c": 4.884}, "minus_measured": {"volume": 0.73, "a": 0.198, "b": 0.135, "c": 0.074}, "volume_above_measured_percent": 5.8}, {"method": "optB86b-vdW", "program": "VASP 6.6.1", "values": {"volume": 12.96, "a": 10.568, "b": 6.096, "c": 4.827}, "minus_measured": {"volume": 0.38, "a": 0.138, "b": 0.076, "c": 0.017}, "volume_above_measured_percent": 3.0}, {"method": "optB88-vdW", "program": "VASP 6.6.1", "values": {"volume": 12.93, "a": 10.555, "b": 6.089, "c": 4.83}, "minus_measured": {"volume": 0.35, "a": 0.125, "b": 0.069, "c": 0.02}, "volume_above_measured_percent": 2.8}, {"method": "PBE+D3", "program": "our DFT code", "values": {"volume": 12.81, "a": 10.509, "b": 6.078, "c": 4.813}, "minus_measured": {"volume": 0.23, "a": 0.079, "b": 0.058, "c": 0.003}, "volume_above_measured_percent": 1.8, "vCPU_hours": 0.088, "longest_run": "Our DFT code, PBE+D3 single point with band energies (12 atoms, 72 k-points, bands at 86 k-points): 28 s on 4 vCPUs (Intel Xeon)"}, {"method": "rev-vdW-DF2", "program": "VASP 6.6.1", "values": {"volume": 12.98, "a": 10.574, "b": 6.1, "c": 4.831}, "minus_measured": {"volume": 0.4, "a": 0.144, "b": 0.08, "c": 0.021}, "volume_above_measured_percent": 3.2}, {"method": "revPBE+D3", "program": "our DFT code", "values": {"volume": 12.84, "a": 10.517, "b": 6.085, "c": 4.816}, "minus_measured": {"volume": 0.26, "a": 0.087, "b": 0.065, "c": 0.006}, "volume_above_measured_percent": 2.1, "vCPU_hours": 0.1, "longest_run": "Our DFT code, revPBE+D3 single point with band energies (12 atoms, 72 k-points, bands at 86 k-points): 29 s on 4 vCPUs (Intel Xeon)"}, {"method": "rVV10", "program": "VASP 6.6.1", "values": {"volume": 13.02, "a": 10.568, "b": 6.102, "c": 4.847}, "minus_measured": {"volume": 0.44, "a": 0.138, "b": 0.082, "c": 0.037}, "volume_above_measured_percent": 3.5}, {"method": "vdW-DF-cx", "program": "VASP 6.6.1", "values": {"volume": 13.11, "a": 10.609, "b": 6.125, "c": 4.844}, "minus_measured": {"volume": 0.53, "a": 0.179, "b": 0.105, "c": 0.034}, "volume_above_measured_percent": 4.2}, {"method": "vdW-DF2", "program": "VASP 6.6.1", "values": {"volume": 13.33, "a": 10.638, "b": 6.142, "c": 4.896}, "minus_measured": {"volume": 0.75, "a": 0.208, "b": 0.122, "c": 0.086}, "volume_above_measured_percent": 5.9}, {"method": "vdW-DF3-opt2", "program": "VASP 6.6.1", "values": {"volume": 12.88, "a": 10.549, "b": 6.083, "c": 4.816}, "minus_measured": {"volume": 0.3, "a": 0.119, "b": 0.063, "c": 0.006}, "volume_above_measured_percent": 2.3}], "meta-GGAs": [{"method": "LAK", "program": "VASP 6.6.1", "values": {"volume": 12.57, "a": 10.464, "b": 6.036, "c": 4.777}, "minus_measured": {"volume": -0.01, "a": 0.034, "b": 0.016, "c": -0.033}, "volume_above_measured_percent": -0.1}, {"method": "MS2", "program": "VASP 6.6.1", "values": {"volume": 12.72, "a": 10.5, "b": 6.075, "c": 4.786}, "minus_measured": {"volume": 0.14, "a": 0.07, "b": 0.055, "c": -0.024}, "volume_above_measured_percent": 1.1}, {"method": "revTPSS", "program": "VASP 6.6.1", "values": {"volume": 13.1, "a": 10.603, "b": 6.13, "c": 4.838}, "minus_measured": {"volume": 0.52, "a": 0.173, "b": 0.11, "c": 0.028}, "volume_above_measured_percent": 4.1}, {"method": "r²SCAN", "program": "our DFT code", "values": {"volume": 12.74, "a": 10.514, "b": 6.064, "c": 4.795}, "minus_measured": {"volume": 0.16, "a": 0.084, "b": 0.044, "c": -0.015}, "volume_above_measured_percent": 1.2, "vCPU_hours": 0.082, "longest_run": "Our DFT code, r²SCAN single point with band energies (12 atoms, 72 k-points, bands at 86 k-points): 34 s on 4 vCPUs (AMD EPYC 7R43)"}, {"method": "r²SCAN", "program": "VASP 6.6.1", "values": {"volume": 12.67, "a": 10.502, "b": 6.057, "c": 4.782}, "minus_measured": {"volume": 0.09, "a": 0.072, "b": 0.037, "c": -0.028}, "volume_above_measured_percent": 0.7}, {"method": "r²SCAN", "program": "ABINIT 10.8.3", "values": {"volume": 12.79, "a": 10.527, "b": 6.075, "c": 4.8}, "minus_measured": {"volume": 0.21, "a": 0.097, "b": 0.055, "c": -0.01}, "volume_above_measured_percent": 1.6}, {"method": "r²SCAN+D3", "program": "our DFT code", "values": {"volume": 12.52, "a": 10.461, "b": 6.03, "c": 4.764}, "minus_measured": {"volume": -0.06, "a": 0.031, "b": 0.01, "c": -0.046}, "volume_above_measured_percent": -0.5, "vCPU_hours": 0.094, "longest_run": "Our DFT code, r²SCAN+D3 single point (12 atoms, 252 k-points): 30 s on 4 vCPUs (Intel Xeon)"}, {"method": "r²SCAN+D4", "program": "our DFT code", "values": {"volume": 12.63, "a": 10.484, "b": 6.048, "c": 4.781}, "minus_measured": {"volume": 0.05, "a": 0.054, "b": 0.028, "c": -0.029}, "volume_above_measured_percent": 0.4, "vCPU_hours": 0.072, "longest_run": "Our DFT code, r²SCAN+D4 single point (12 atoms, 252 k-points): 18 s on 4 vCPUs (Intel Xeon)"}, {"method": "r²SCAN+rVV10", "program": "our DFT code", "values": {"volume": 12.59, "a": 10.481, "b": 6.041, "c": 4.772}, "minus_measured": {"volume": 0.01, "a": 0.051, "b": 0.021, "c": -0.038}, "volume_above_measured_percent": 0.0, "vCPU_hours": 0.11, "longest_run": "Our DFT code, r²SCAN+rVV10 single point (12 atoms, 252 k-points): 20 s on 4 vCPUs (Intel Xeon)"}, {"method": "SCAN", "program": "VASP 6.6.1", "values": {"volume": 12.54, "a": 10.466, "b": 6.032, "c": 4.767}, "minus_measured": {"volume": -0.04, "a": 0.036, "b": 0.012, "c": -0.043}, "volume_above_measured_percent": -0.4}], "hybrid functionals": [{"method": "B3LYP", "program": "our DFT code", "values": {"volume": 13.03, "a": 10.562, "b": 6.108, "c": 4.849}, "minus_measured": {"volume": 0.45, "a": 0.132, "b": 0.088, "c": 0.039}, "volume_above_measured_percent": 3.6, "vCPU_hours": 0.33, "longest_run": "Our DFT code, B3LYP single point with band energies (12 atoms, 36 k-points, bands at 1 k-point): 25 s on 16 vCPUs (Intel Xeon)"}, {"method": "HSE06", "program": "our DFT code", "values": {"volume": 12.87, "a": 10.53, "b": 6.089, "c": 4.819}, "minus_measured": {"volume": 0.29, "a": 0.1, "b": 0.069, "c": 0.009}, "volume_above_measured_percent": 2.3, "vCPU_hours": 0.21, "longest_run": "Our DFT code, r²SCAN single point (12 atoms, 252 k-points): 19 s on 4 vCPUs (Intel Xeon Platinum 8488C)"}, {"method": "HSE06", "program": "VASP 6.6.1", "values": {"volume": 12.91, "a": 10.543, "b": 6.096, "c": 4.821}, "minus_measured": {"volume": 0.33, "a": 0.113, "b": 0.076, "c": 0.011}, "volume_above_measured_percent": 2.6}, {"method": "HSE06+D3", "program": "our DFT code", "values": {"volume": 12.32, "a": 10.398, "b": 6.001, "c": 4.739}, "minus_measured": {"volume": -0.26, "a": -0.032, "b": -0.019, "c": -0.071}, "volume_above_measured_percent": -2.1, "vCPU_hours": 0.31, "longest_run": "Our DFT code, r²SCAN+rVV10 single point (12 atoms, 252 k-points): 33 s on 4 vCPUs (Intel Xeon)"}, {"method": "HSEsol", "program": "our DFT code", "values": {"volume": 12.57, "a": 10.465, "b": 6.041, "c": 4.772}, "minus_measured": {"volume": -0.01, "a": 0.035, "b": 0.021, "c": -0.038}, "volume_above_measured_percent": -0.1, "vCPU_hours": 0.4, "longest_run": "Our DFT code, HSEsol relaxation (12 atoms, 32 k-points, 5 steps): 60 s on 16 vCPUs (AMD EPYC)"}, {"method": "PBE0", "program": "our DFT code", "values": {"volume": 12.86, "a": 10.528, "b": 6.087, "c": 4.817}, "minus_measured": {"volume": 0.28, "a": 0.098, "b": 0.067, "c": 0.007}, "volume_above_measured_percent": 2.2, "vCPU_hours": 0.36, "longest_run": "Our DFT code, PBE0 relaxation (12 atoms, 32 k-points, 5 steps): 45 s on 16 vCPUs (Intel Xeon)"}, {"method": "r²SCAN0", "program": "our DFT code", "values": {"volume": 12.53, "a": 10.462, "b": 6.032, "c": 4.764}, "minus_measured": {"volume": -0.05, "a": 0.032, "b": 0.012, "c": -0.046}, "volume_above_measured_percent": -0.5, "vCPU_hours": 0.4, "longest_run": "Our DFT code, r²SCAN0 relaxation (12 atoms, 32 k-points, 6 steps): 59 s on 16 vCPUs (Intel Xeon)"}, {"method": "r²SCANh", "program": "our DFT code", "values": {"volume": 12.65, "a": 10.492, "b": 6.051, "c": 4.782}, "minus_measured": {"volume": 0.07, "a": 0.062, "b": 0.031, "c": -0.028}, "volume_above_measured_percent": 0.5, "vCPU_hours": 0.42, "longest_run": "Our DFT code, r²SCANh relaxation (12 atoms, 32 k-points, 5 steps): 52 s on 16 vCPUs (Intel Xeon)"}]}, "without_a_value": [{"methods": ["r²SCAN-L in VASP"], "why": "Our set-up doesn't run it."}, {"methods": ["OFR2 in VASP"], "why": "Our set-up doesn't run it."}]}